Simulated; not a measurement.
{"formula": "SmPd2Al3", "space_group": "P6/mmm", "property": "cell", "units": {"volume": "Å³ per atom", "a": "Å", "c": "Å"}, "notes": ["The measured volume is a single paper's, mostly at room temperature, and other papers' can differ from it by 1 or 2%.", "A calculated cell leaves out zero-point and thermal expansion, unless its method names them.", "The starting structure is a measured one from the Crystallography Open Database, with 6 atoms in the primitive cell.", "Our PAW files hold the 4f electrons of Sm in the core, as those of a trivalent ion, so its 4f moments and levels are left out unless a method treats that shell by name.", "A method without structure_from relaxed the crystal itself. Its time sums all of its runs on this crystal, with any search of magnetic orders. A method with structure_from starts from that ground state, whose runs its time leaves out, and so does one with relaxed_again_from, which then relaxes the crystal by its own method. Runs on elements and free atoms, which many crystals share, are mostly left out too. Machines differ, so like runs' times can differ severalfold. K-points are counted before symmetry."], "measured": [{"quantity": "volume", "value": 17.76, "conditions": "at an unlisted temperature", "source": "Physik (Berlin) 186, 661, 1993; COD 1522065"}, {"quantity": "a", "value": 5.413, "conditions": "at an unlisted temperature", "source": "Physik (Berlin) 186, 661, 1993; COD 1522065"}, {"quantity": "c", "value": 4.2, "conditions": "at an unlisted temperature", "source": "Physik (Berlin) 186, 661, 1993; COD 1522065"}], "calculated": {"the local density approximation": [{"method": "LDA", "program": "our DFT code", "values": {"volume": 17.04, "a": 5.334, "c": 4.15}, "minus_measured": {"volume": -0.72, "a": -0.079, "c": -0.05}, "volume_above_measured_percent": -4.1, "vCPU_hours": 0.077, "longest_run": "Our DFT code, LDA relaxation (6 atoms, 1,200 k-points, 4 steps): 19 s on 4 vCPUs (AMD EPYC)"}], "GGAs": [{"method": "AM05", "program": "VASP 6.6.1", "values": {"volume": 17.5, "a": 5.374, "c": 4.199}, "minus_measured": {"volume": -0.26, "a": -0.039, "c": -0.001}, "volume_above_measured_percent": -1.5}, {"method": "BLYP", "program": "our DFT code", "values": {"volume": 18.83, "a": 5.532, "c": 4.263}, "minus_measured": {"volume": 1.07, "a": 0.119, "c": 0.063}, "volume_above_measured_percent": 6.0, "vCPU_hours": 0.081, "longest_run": "Our DFT code, BLYP relaxation (6 atoms, 441 k-points, 6 steps): 17 s on 4 vCPUs (AMD EPYC)"}, {"method": "PBE", "program": "our DFT code", "values": {"volume": 18.11, "a": 5.446, "c": 4.231}, "minus_measured": {"volume": 0.35, "a": 0.033, "c": 0.031}, "volume_above_measured_percent": 2.0, "vCPU_hours": 0.078, "longest_run": "Our DFT code, PBE relaxation (6 atoms, 972 k-points, 4 steps): 17 s on 4 vCPUs (AMD EPYC)"}, {"method": "PBEsol", "program": "our DFT code", "values": {"volume": 17.51, "a": 5.383, "c": 4.187}, "minus_measured": {"volume": -0.25, "a": -0.03, "c": -0.013}, "volume_above_measured_percent": -1.4, "vCPU_hours": 0.077, "longest_run": "Our DFT code, PBEsol relaxation (6 atoms, 972 k-points, 4 steps): 16 s on 4 vCPUs (AMD EPYC)"}, {"method": "revPBE", "program": "our DFT code", "values": {"volume": 18.43, "a": 5.478, "c": 4.254}, "minus_measured": {"volume": 0.67, "a": 0.065, "c": 0.054}, "volume_above_measured_percent": 3.7, "vCPU_hours": 0.079, "longest_run": "Our DFT code, revPBE relaxation (6 atoms, 972 k-points, 4 steps): 18 s on 4 vCPUs (AMD EPYC)"}, {"method": "RPBE", "program": "our DFT code", "values": {"volume": 18.54, "a": 5.49, "c": 4.262}, "minus_measured": {"volume": 0.78, "a": 0.077, "c": 0.062}, "volume_above_measured_percent": 4.4, "vCPU_hours": 0.079, "longest_run": "Our DFT code, RPBE relaxation (6 atoms, 972 k-points, 4 steps): 16 s on 4 vCPUs (AMD EPYC)"}], "GGAs with dispersion forces": [{"method": "BEEF-vdW", "program": "VASP 6.6.1", "values": {"volume": 18.26, "a": 5.445, "c": 4.267}, "minus_measured": {"volume": 0.5, "a": 0.032, "c": 0.067}, "volume_above_measured_percent": 2.8}, {"method": "optB86b-vdW", "program": "VASP 6.6.1", "values": {"volume": 17.79, "a": 5.404, "c": 4.219}, "minus_measured": {"volume": 0.03, "a": -0.009, "c": 0.019}, "volume_above_measured_percent": 0.1}, {"method": "optB88-vdW", "program": "VASP 6.6.1", "values": {"volume": 18.02, "a": 5.433, "c": 4.229}, "minus_measured": {"volume": 0.26, "a": 0.02, "c": 0.029}, "volume_above_measured_percent": 1.4}, {"method": "PBE+D3", "program": "our DFT code", "values": {"volume": 17.47, "a": 5.373, "c": 4.192}, "minus_measured": {"volume": -0.29, "a": -0.04, "c": -0.008}, "volume_above_measured_percent": -1.6, "vCPU_hours": 0.079, "longest_run": "Our DFT code, PBE+D3 relaxation (6 atoms, 972 k-points, 4 steps): 17 s on 4 vCPUs (AMD EPYC)"}, {"method": "rev-vdW-DF2", "program": "VASP 6.6.1", "values": {"volume": 17.82, "a": 5.409, "c": 4.219}, "minus_measured": {"volume": 0.06, "a": -0.004, "c": 0.019}, "volume_above_measured_percent": 0.3}, {"method": "revPBE+D3", "program": "our DFT code", "values": {"volume": 17.21, "a": 5.342, "c": 4.178}, "minus_measured": {"volume": -0.55, "a": -0.071, "c": -0.022}, "volume_above_measured_percent": -3.1, "vCPU_hours": 0.081, "longest_run": "Our DFT code, revPBE+D3 relaxation (6 atoms, 972 k-points, 4 steps): 18 s on 4 vCPUs (AMD EPYC)"}, {"method": "rVV10", "program": "VASP 6.6.1", "values": {"volume": 18.32, "a": 5.45, "c": 4.273}, "minus_measured": {"volume": 0.56, "a": 0.037, "c": 0.073}, "volume_above_measured_percent": 3.1}, {"method": "vdW-DF-cx", "program": "VASP 6.6.1", "values": {"volume": 17.64, "a": 5.388, "c": 4.209}, "minus_measured": {"volume": -0.12, "a": -0.025, "c": 0.009}, "volume_above_measured_percent": -0.7}, {"method": "vdW-DF2", "program": "VASP 6.6.1", "values": {"volume": 19.12, "a": 5.535, "c": 4.325}, "minus_measured": {"volume": 1.36, "a": 0.122, "c": 0.125}, "volume_above_measured_percent": 7.6}, {"method": "vdW-DF3-opt2", "program": "VASP 6.6.1", "values": {"volume": 17.75, "a": 5.401, "c": 4.215}, "minus_measured": {"volume": -0.01, "a": -0.012, "c": 0.015}, "volume_above_measured_percent": -0.1}], "meta-GGAs": [{"method": "LAK", "program": "VASP 6.6.1", "values": {"volume": 18.36, "a": 5.451, "c": 4.282}, "minus_measured": {"volume": 0.6, "a": 0.038, "c": 0.082}, "volume_above_measured_percent": 3.4}, {"method": "MS2", "program": "VASP 6.6.1", "values": {"volume": 17.58, "a": 5.381, "c": 4.206}, "minus_measured": {"volume": -0.18, "a": -0.032, "c": 0.006}, "volume_above_measured_percent": -1.0}, {"method": "OFR2", "program": "VASP 6.6.1", "values": {"volume": 17.53, "a": 5.374, "c": 4.206}, "minus_measured": {"volume": -0.23, "a": -0.039, "c": 0.006}, "volume_above_measured_percent": -1.3}, {"method": "revTPSS", "program": "VASP 6.6.1", "values": {"volume": 17.59, "a": 5.377, "c": 4.214}, "minus_measured": {"volume": -0.17, "a": -0.036, "c": 0.014}, "volume_above_measured_percent": -1.0}, {"method": "r²SCAN", "program": "our DFT code", "values": {"volume": 17.79, "a": 5.409, "c": 4.213}, "minus_measured": {"volume": 0.03, "a": -0.004, "c": 0.013}, "volume_above_measured_percent": 0.2, "vCPU_hours": 0.1, "longest_run": "Our DFT code, r²SCAN relaxation (6 atoms, 441 k-points, 6 steps): 14 s on 4 vCPUs (Intel Xeon)"}, {"method": "r²SCAN", "program": "VASP 6.6.1", "values": {"volume": 17.79, "a": 5.403, "c": 4.222}, "minus_measured": {"volume": 0.03, "a": -0.01, "c": 0.022}, "volume_above_measured_percent": 0.1}, {"method": "r²SCAN+D3", "program": "our DFT code", "values": {"volume": 17.51, "a": 5.376, "c": 4.196}, "minus_measured": {"volume": -0.25, "a": -0.037, "c": -0.004}, "volume_above_measured_percent": -1.4, "vCPU_hours": 0.089, "longest_run": "Our DFT code, r²SCAN+D3 relaxation (6 atoms, 972 k-points, 4 steps): 15 s on 4 vCPUs (AMD EPYC)"}, {"method": "r²SCAN+D4", "program": "our DFT code", "values": {"volume": 17.64, "a": 5.392, "c": 4.203}, "minus_measured": {"volume": -0.12, "a": -0.021, "c": 0.003}, "volume_above_measured_percent": -0.7, "vCPU_hours": 0.11, "longest_run": "Our DFT code, r²SCAN+D4 single point with band energies (6 atoms, 640 k-points, bands at 171 k-points): 13 s on 4 vCPUs (AMD EPYC)"}, {"method": "r²SCAN+rVV10", "program": "our DFT code", "values": {"volume": 17.64, "a": 5.391, "c": 4.206}, "minus_measured": {"volume": -0.12, "a": -0.022, "c": 0.006}, "volume_above_measured_percent": -0.7, "vCPU_hours": 0.11, "longest_run": "Our DFT code, r²SCAN+rVV10 relaxation (6 atoms, 441 k-points, 5 steps): 11 s on 4 vCPUs (AMD EPYC)"}, {"method": "SCAN", "program": "VASP 6.6.1", "values": {"volume": 17.53, "a": 5.414, "c": 4.144}, "minus_measured": {"volume": -0.23, "a": 0.001, "c": -0.056}, "volume_above_measured_percent": -1.3}], "hybrid functionals": [{"method": "B3LYP", "program": "our DFT code", "values": {"volume": 18.37, "a": 5.487, "c": 4.227}, "minus_measured": {"volume": 0.61, "a": 0.074, "c": 0.027}, "volume_above_measured_percent": 3.4, "vCPU_hours": 1.1, "longest_run": "Our DFT code, B3LYP relaxation (6 atoms, 150 k-points, 5 steps): 86 s on 16 vCPUs (AMD EPYC)"}, {"method": "HSE06", "program": "our DFT code", "values": {"volume": 17.82, "a": 5.428, "c": 4.189}, "minus_measured": {"volume": 0.06, "a": 0.015, "c": -0.011}, "volume_above_measured_percent": 0.3, "vCPU_hours": 1.1, "longest_run": "Our DFT code, HSE06 relaxation (6 atoms, 150 k-points, 4 steps): 77 s on 16 vCPUs (AMD EPYC)"}, {"method": "HSE06+D3", "program": "our DFT code", "values": {"volume": 16.99, "a": 5.331, "c": 4.142}, "minus_measured": {"volume": -0.77, "a": -0.082, "c": -0.058}, "volume_above_measured_percent": -4.4, "vCPU_hours": 0.93, "longest_run": "Our DFT code, HSE06+D3 relaxation (6 atoms, 150 k-points, 5 steps): 98 s on 16 vCPUs (AMD EPYC)"}, {"method": "HSEsol", "program": "our DFT code", "values": {"volume": 17.43, "a": 5.387, "c": 4.161}, "minus_measured": {"volume": -0.33, "a": -0.026, "c": -0.039}, "volume_above_measured_percent": -1.9, "vCPU_hours": 1.2, "longest_run": "Our DFT code, HSEsol relaxation (6 atoms, 150 k-points, 6 steps): 1.9 min on 16 vCPUs (Intel Xeon)"}, {"method": "PBE0", "program": "our DFT code", "values": {"volume": 17.81, "a": 5.427, "c": 4.19}, "minus_measured": {"volume": 0.05, "a": 0.014, "c": -0.01}, "volume_above_measured_percent": 0.3, "vCPU_hours": 1.3, "longest_run": "Our DFT code, PBE0 relaxation (6 atoms, 150 k-points, 4 steps): 1.9 min on 16 vCPUs (AMD EPYC)"}, {"method": "r²SCAN0", "program": "our DFT code", "values": {"volume": 17.64, "a": 5.414, "c": 4.17}, "minus_measured": {"volume": -0.12, "a": 0.001, "c": -0.03}, "volume_above_measured_percent": -0.7, "vCPU_hours": 1.3, "longest_run": "Our DFT code, r²SCAN0 relaxation (6 atoms, 150 k-points, 4 steps): 1.7 min on 16 vCPUs (Intel Xeon)"}, {"method": "r²SCANh", "program": "our DFT code", "values": {"volume": 17.73, "a": 5.417, "c": 4.186}, "minus_measured": {"volume": -0.03, "a": 0.004, "c": -0.014}, "volume_above_measured_percent": -0.2, "vCPU_hours": 1.6, "longest_run": "Our DFT code, r²SCANh single point (6 atoms, 150 k-points, spin-polarised): 3.1 min on 16 vCPUs (AMD EPYC)"}]}}